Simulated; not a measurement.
{"formula": "Na", "space_group": "Im-3m", "property": "cell", "units": {"volume": "Å³ per atom", "a": "Å"}, "notes": ["The measured volume is a single paper's, mostly at room temperature, and other papers' can differ from it by 1 or 2%.", "A calculated cell leaves out zero-point and thermal expansion, unless its method names them.", "The starting structure is a measured one from the Crystallography Open Database, with 1 atom in the primitive cell.", "A method without structure_from relaxed the crystal itself. Its time sums all of its runs on this crystal, with any search of magnetic orders. A method with structure_from starts from that ground state, whose runs its time leaves out, and so does one with relaxed_again_from, which then relaxes the crystal by its own method. Runs on elements and free atoms, which many crystals share, are mostly left out too. Machines differ, so like runs' times can differ severalfold. K-points are counted before symmetry."], "measured": [{"quantity": "volume", "value": 37.98, "conditions": "at 78 K", "source": "Barrett, Acta Crystallographica, 1956; COD 9011002"}, {"quantity": "a", "value": 4.235, "conditions": "at 78 K", "source": "Barrett, Acta Crystallographica, 1956; COD 9011002"}], "calculated": {"the local density approximation": [{"method": "LDA", "program": "our DFT code", "values": {"volume": 33.29, "a": 4.053}, "minus_measured": {"volume": -4.69, "a": -0.182}, "volume_above_measured_percent": -12.3, "vCPU_hours": 0.0078, "longest_run": "Our DFT code, LDA relaxation (1 atom, 14×14×14 k-mesh, 6 steps): 3 s on 4 vCPUs (AMD EPYC)"}], "GGAs": [{"method": "AM05", "program": "VASP 6.6.1", "values": {"volume": 37.33, "a": 4.211}, "minus_measured": {"volume": -0.65, "a": -0.024}, "volume_above_measured_percent": -1.7}, {"method": "BLYP", "program": "our DFT code", "values": {"volume": 37.21, "a": 4.206}, "minus_measured": {"volume": -0.77, "a": -0.029}, "volume_above_measured_percent": -2.0, "vCPU_hours": 0.012, "longest_run": "Our DFT code, BLYP relaxation (1 atom, 14×14×14 k-mesh, spin-polarised, 4 steps): 4 s on 4 vCPUs (AMD EPYC)"}, {"method": "PBE", "program": "our DFT code", "values": {"volume": 36.97, "a": 4.197}, "minus_measured": {"volume": -1.01, "a": -0.038}, "volume_above_measured_percent": -2.7, "vCPU_hours": 0.027, "longest_run": "Our DFT code, PBE relaxation (1 atom, 14×14×14 k-mesh, spin-polarised, 5 steps): 6 s on 4 vCPUs (Intel Xeon)"}, {"method": "PBEsol", "program": "our DFT code", "values": {"volume": 36.28, "a": 4.171}, "minus_measured": {"volume": -1.7, "a": -0.064}, "volume_above_measured_percent": -4.5, "vCPU_hours": 0.027, "longest_run": "Our DFT code, PBEsol relaxation (1 atom, 14×14×14 k-mesh, spin-polarised, 5 steps): 7 s on 4 vCPUs (Intel Xeon)"}, {"method": "revPBE", "program": "our DFT code", "values": {"volume": 39.32, "a": 4.284}, "minus_measured": {"volume": 1.34, "a": 0.049}, "volume_above_measured_percent": 3.5, "vCPU_hours": 0.032, "longest_run": "Our DFT code, revPBE relaxation (1 atom, 14×14×14 k-mesh, spin-polarised, 5 steps): 14 s on 4 vCPUs (Intel Xeon)"}, {"method": "RPBE", "program": "our DFT code", "values": {"volume": 39.43, "a": 4.288}, "minus_measured": {"volume": 1.45, "a": 0.053}, "volume_above_measured_percent": 3.8, "vCPU_hours": 0.019, "longest_run": "Our DFT code, RPBE relaxation (1 atom, 14×14×14 k-mesh, spin-polarised, 5 steps): 8 s on 4 vCPUs (AMD EPYC)"}, {"method": "PBEsol, at 300 K with vibrations, on the crystal relaxed again in that", "program": "Our DFT code; the learned potential PET-OMAD; the learned potential PET-MAD; the learned potential PET-OMat", "relaxed_again_from": "r²SCAN", "calculation": "quasi-harmonic phonons", "notes": ["Learned potentials only chose its wavevectors and screened its stability."], "values": {"volume": 38.33}, "details": {"volume": "and 36.29 without them"}, "minus_measured": {"volume": 0.35}, "vCPU_hours": 0.48, "longest_run": "Our DFT code, PBEsol single point (12 atoms, 80 k-points): 30 s on 4 vCPUs (Intel Xeon)"}], "GGAs with dispersion forces": [{"method": "BEEF-vdW", "program": "VASP 6.6.1", "values": {"volume": 36.91, "a": 4.195}, "minus_measured": {"volume": -1.07, "a": -0.04}, "volume_above_measured_percent": -2.8}, {"method": "optB86b-vdW", "program": "VASP 6.6.1", "values": {"volume": 36.57, "a": 4.182}, "minus_measured": {"volume": -1.41, "a": -0.053}, "volume_above_measured_percent": -3.7}, {"method": "optB88-vdW", "program": "VASP 6.6.1", "values": {"volume": 35.96, "a": 4.159}, "minus_measured": {"volume": -2.02, "a": -0.076}, "volume_above_measured_percent": -5.3}, {"method": "PBE+D3", "program": "our DFT code", "values": {"volume": 33.98, "a": 4.081}, "minus_measured": {"volume": -4.0, "a": -0.154}, "volume_above_measured_percent": -10.5, "vCPU_hours": 0.032, "longest_run": "Our DFT code, PBE+D3 relaxation (1 atom, 14×14×14 k-mesh, spin-polarised, 8 steps): 17 s on 4 vCPUs (Intel Xeon)"}, {"method": "rev-vdW-DF2", "program": "VASP 6.6.1", "values": {"volume": 36.28, "a": 4.171}, "minus_measured": {"volume": -1.7, "a": -0.064}, "volume_above_measured_percent": -4.5}, {"method": "revPBE+D3", "program": "our DFT code", "values": {"volume": 33.76, "a": 4.072}, "minus_measured": {"volume": -4.22, "a": -0.163}, "volume_above_measured_percent": -11.1, "vCPU_hours": 0.043, "longest_run": "Our DFT code, revPBE+D3 relaxation (1 atom, 14×14×14 k-mesh, spin-polarised, 8 steps): 21 s on 4 vCPUs (Intel Xeon)"}, {"method": "rVV10", "program": "VASP 6.6.1", "values": {"volume": 35.22, "a": 4.13}, "minus_measured": {"volume": -2.76, "a": -0.105}, "volume_above_measured_percent": -7.3}, {"method": "vdW-DF-cx", "program": "VASP 6.6.1", "values": {"volume": 38.63, "a": 4.259}, "minus_measured": {"volume": 0.65, "a": 0.024}, "volume_above_measured_percent": 1.7}, {"method": "vdW-DF2", "program": "VASP 6.6.1", "values": {"volume": 35.47, "a": 4.14}, "minus_measured": {"volume": -2.51, "a": -0.095}, "volume_above_measured_percent": -6.6}, {"method": "vdW-DF3-opt2", "program": "VASP 6.6.1", "values": {"volume": 35.77, "a": 4.151}, "minus_measured": {"volume": -2.21, "a": -0.084}, "volume_above_measured_percent": -5.8}], "meta-GGAs": [{"method": "LAK", "program": "VASP 6.6.1", "values": {"volume": 37.03, "a": 4.199}, "minus_measured": {"volume": -0.95, "a": -0.036}, "volume_above_measured_percent": -2.5}, {"method": "MS2", "program": "VASP 6.6.1", "values": {"volume": 36.91, "a": 4.195}, "minus_measured": {"volume": -1.07, "a": -0.04}, "volume_above_measured_percent": -2.8}, {"method": "OFR2", "program": "VASP 6.6.1", "values": {"volume": 35.62, "a": 4.145}, "minus_measured": {"volume": -2.36, "a": -0.09}, "volume_above_measured_percent": -6.2}, {"method": "revTPSS", "program": "VASP 6.6.1", "values": {"volume": 37.38, "a": 4.213}, "minus_measured": {"volume": -0.6, "a": -0.022}, "volume_above_measured_percent": -1.6}, {"method": "r²SCAN", "program": "our DFT code", "values": {"volume": 37.67, "a": 4.224}, "minus_measured": {"volume": -0.31, "a": -0.011}, "volume_above_measured_percent": -0.8, "vCPU_hours": 0.027, "longest_run": "Our DFT code, r²SCAN relaxation (1 atom, 14×14×14 k-mesh, spin-polarised, 4 steps): 7 s on 4 vCPUs (AMD EPYC)"}, {"method": "r²SCAN", "program": "VASP 6.6.1", "values": {"volume": 37.5, "a": 4.217}, "minus_measured": {"volume": -0.48, "a": -0.018}, "volume_above_measured_percent": -1.2}, {"method": "r²SCAN+D3", "program": "our DFT code", "values": {"volume": 36.15, "a": 4.166}, "minus_measured": {"volume": -1.83, "a": -0.069}, "volume_above_measured_percent": -4.8, "vCPU_hours": 0.043, "longest_run": "Our DFT code, r²SCAN+D3 relaxation (1 atom, 14×14×14 k-mesh, spin-polarised, 7 steps): 19 s on 4 vCPUs (AMD EPYC)"}, {"method": "r²SCAN+D4", "program": "our DFT code", "values": {"volume": 37.58, "a": 4.22}, "minus_measured": {"volume": -0.4, "a": -0.015}, "volume_above_measured_percent": -1.1, "vCPU_hours": 0.031, "longest_run": "Our DFT code, r²SCAN+D4 relaxation (1 atom, 14×14×14 k-mesh, spin-polarised, 4 steps): 11 s on 4 vCPUs (AMD EPYC)"}, {"method": "r²SCAN+rVV10", "program": "our DFT code", "values": {"volume": 37.28, "a": 4.209}, "minus_measured": {"volume": -0.7, "a": -0.026}, "volume_above_measured_percent": -1.8, "vCPU_hours": 0.028, "longest_run": "Our DFT code, r²SCAN+rVV10 relaxation (1 atom, 14×14×14 k-mesh, spin-polarised, 4 steps): 7 s on 4 vCPUs (Intel Xeon)"}, {"method": "SCAN", "program": "VASP 6.6.1", "values": {"volume": 36.97, "a": 4.197}, "minus_measured": {"volume": -1.01, "a": -0.038}, "volume_above_measured_percent": -2.7}, {"method": "r²SCAN, at 300 K with vibrations", "program": "Our DFT code; the learned potential PET-OMAD; the learned potential PET-MAD; the learned potential PET-OMat", "structure_from": "r²SCAN", "calculation": "quasi-harmonic phonons", "notes": ["Learned potentials only chose its wavevectors and screened its stability."], "values": {"volume": 39.56}, "details": {"volume": "and 37.67 without them"}, "minus_measured": {"volume": 1.58}, "vCPU_hours": 1.3, "longest_run": "Our DFT code, r²SCAN single point (12 atoms, 72 k-points): 29 s on 16 vCPUs (Intel Xeon)"}], "hybrid functionals": [{"method": "B3LYP", "program": "our DFT code", "values": {"volume": 37.02, "a": 4.199}, "minus_measured": {"volume": -0.96, "a": -0.036}, "volume_above_measured_percent": -2.5, "vCPU_hours": 0.18, "longest_run": "Our DFT code, B3LYP relaxation (1 atom, 11×11×11 k-mesh, 4 steps): 34 s on 16 vCPUs (Intel Xeon)"}, {"method": "HSE06", "program": "our DFT code", "values": {"volume": 37.67, "a": 4.224}, "minus_measured": {"volume": -0.31, "a": -0.011}, "volume_above_measured_percent": -0.8, "vCPU_hours": 0.091, "longest_run": "Our DFT code, HSE06 relaxation (1 atom, 11×11×11 k-mesh, 2 steps): 13 s on 16 vCPUs (AMD EPYC)"}, {"method": "HSE06+D3", "program": "our DFT code", "values": {"volume": 33.26, "a": 4.052}, "minus_measured": {"volume": -4.72, "a": -0.183}, "volume_above_measured_percent": -12.4, "vCPU_hours": 0.23, "longest_run": "Our DFT code, r²SCAN+rVV10 relaxation (1 atom, 14×14×14 k-mesh, spin-polarised, 4 steps): 36 s on 4 vCPUs (Intel Xeon)"}, {"method": "HSEsol", "program": "our DFT code", "values": {"volume": 37.06, "a": 4.201}, "minus_measured": {"volume": -0.92, "a": -0.034}, "volume_above_measured_percent": -2.4, "vCPU_hours": 0.2, "longest_run": "Our DFT code, HSEsol relaxation (1 atom, 11×11×11 k-mesh, 4 steps): 38 s on 16 vCPUs (AMD EPYC)"}, {"method": "PBE0", "program": "our DFT code", "values": {"volume": 37.67, "a": 4.224}, "minus_measured": {"volume": -0.31, "a": -0.011}, "volume_above_measured_percent": -0.8, "vCPU_hours": 0.1, "longest_run": "Our DFT code, PBE0 relaxation (1 atom, 11×11×11 k-mesh, 2 steps): 16 s on 16 vCPUs (Intel Xeon)"}, {"method": "r²SCAN0", "program": "our DFT code", "values": {"volume": 37.96, "a": 4.234}, "minus_measured": {"volume": -0.02, "a": -0.001}, "volume_above_measured_percent": 0.0, "vCPU_hours": 0.15, "longest_run": "Our DFT code, r²SCAN0 relaxation (1 atom, 11×11×11 k-mesh, 4 steps): 26 s on 16 vCPUs (AMD EPYC)"}, {"method": "r²SCANh", "program": "our DFT code", "values": {"volume": 37.67, "a": 4.224}, "minus_measured": {"volume": -0.31, "a": -0.011}, "volume_above_measured_percent": -0.8, "vCPU_hours": 0.12, "longest_run": "Our DFT code, r²SCANh relaxation (1 atom, 11×11×11 k-mesh, 2 steps): 19 s on 16 vCPUs (Intel Xeon)"}]}, "without_a_value": [{"methods": ["AFQMC on the volume, on r²SCAN in our DFT code"], "why": "Our set-up doesn't run it: As it's set up here, AFQMC walks closed shells at one k-point, so it takes only an insulator without moments, and this crystal isn't one."}]}